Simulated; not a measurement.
{"formula": "CeB4", "space_group": "P4/mbm", "property": "magnetic order and moments", "units": {}, "notes": ["The measured volume is a single paper's, mostly at room temperature, and other papers' can differ from it by 1 or 2%.", "The starting structure is a measured one from the Crystallography Open Database, with 20 atoms in the primitive cell.", "Each ground state has the lowest of a few collinear magnetic orders, which needn't be the real crystal's.", "A method without structure_from relaxed the crystal itself. Its time sums all of its runs on this crystal, with any search of magnetic orders. A method with structure_from starts from that ground state, whose runs its time leaves out, and so does one with relaxed_again_from, which then relaxes the crystal by its own method. Runs on elements and free atoms, which many crystals share, are mostly left out too. Machines differ, so like runs' times can differ severalfold. K-points are counted before symmetry."], "measured": [{"quantity": "magnetic order", "value": "none", "conditions": "down to 1.8 K, by magnetic susceptibility, on a polycrystal", "source": "Babizhetskyy et al., Zeitschrift für Naturforschung B, 2007"}], "calculated": {"the local density approximation": [{"method": "LDA, among collinear orders", "program": "our DFT code", "values": {"magnetic order": "none"}, "volume_above_measured_percent": -5.4, "vCPU_hours": 0.6, "longest_run": "Our DFT code, LDA single point (20 atoms, 160 k-points, spin-polarised, light settings): 56 s on 4 vCPUs (AMD EPYC)"}], "GGAs": [{"method": "AM05, among collinear orders", "program": "VASP 6.6.1", "values": {"magnetic order": "none"}, "volume_above_measured_percent": -3.7}, {"method": "BLYP, among collinear orders", "program": "our DFT code", "values": {"magnetic order": "none"}, "volume_above_measured_percent": 1.9, "vCPU_hours": 0.89, "longest_run": "Our DFT code, BLYP single point (20 atoms, 160 k-points, spin-polarised, light settings): 69 s on 4 vCPUs (AMD EPYC)"}, {"method": "PBE, among collinear orders", "program": "VASP 6.6.1", "values": {"magnetic order": "none"}, "volume_above_measured_percent": -1.4}, {"method": "PBE, among collinear orders", "program": "our DFT code", "values": {"magnetic order": "none"}, "volume_above_measured_percent": -1.4, "vCPU_hours": 0.86, "longest_run": "Our DFT code, PBE single point (20 atoms, 160 k-points, spin-polarised, light settings): 70 s on 4 vCPUs (AMD EPYC)"}, {"method": "PBEsol, among collinear orders", "program": "our DFT code", "values": {"magnetic order": "none"}, "volume_above_measured_percent": -3.5, "vCPU_hours": 0.75, "longest_run": "Our DFT code, PBEsol single point (20 atoms, 160 k-points, spin-polarised, light settings): 75 s on 4 vCPUs (AMD EPYC)"}, {"method": "PBEsol, among collinear orders", "program": "VASP 6.6.1", "values": {"magnetic order": "none"}, "volume_above_measured_percent": -3.5}, {"method": "revPBE, among collinear orders", "program": "our DFT code", "values": {"magnetic order": "none"}, "volume_above_measured_percent": -0.1, "vCPU_hours": 0.89, "longest_run": "Our DFT code, revPBE single point (20 atoms, 160 k-points, spin-polarised, light settings): 68 s on 4 vCPUs (AMD EPYC)"}, {"method": "RPBE, among collinear orders", "program": "our DFT code", "values": {"magnetic order": "none"}, "volume_above_measured_percent": 0.4, "vCPU_hours": 0.74, "longest_run": "Our DFT code, RPBE single point (20 atoms, 160 k-points, spin-polarised, light settings): 83 s on 4 vCPUs (AMD EPYC)"}], "GGAs with dispersion forces": [{"method": "BEEF-vdW, among collinear orders", "program": "VASP 6.6.1", "values": {"magnetic order": "ferromagnetic"}, "volume_above_measured_percent": -0.5}, {"method": "optB86b-vdW, among collinear orders", "program": "VASP 6.6.1", "values": {"magnetic order": "none"}, "volume_above_measured_percent": -1.7}, {"method": "optB88-vdW, among collinear orders", "program": "VASP 6.6.1", "values": {"magnetic order": "none"}, "volume_above_measured_percent": -0.8}, {"method": "PBE+D3, among collinear orders", "program": "our DFT code", "values": {"magnetic order": "none"}, "volume_above_measured_percent": -3.8, "vCPU_hours": 0.78, "longest_run": "Our DFT code, PBE+D3 single point (20 atoms, 160 k-points, spin-polarised, light settings): 77 s on 4 vCPUs (AMD EPYC)"}, {"method": "rev-vdW-DF2, among collinear orders", "program": "VASP 6.6.1", "values": {"magnetic order": "none"}, "volume_above_measured_percent": -1.9}, {"method": "revPBE+D3, among collinear orders", "program": "our DFT code", "values": {"magnetic order": "none"}, "volume_above_measured_percent": -4.7, "vCPU_hours": 0.83, "longest_run": "Our DFT code, revPBE+D3 single point (20 atoms, 160 k-points, spin-polarised, light settings): 69 s on 4 vCPUs (AMD EPYC)"}, {"method": "rVV10, among collinear orders", "program": "VASP 6.6.1", "values": {"magnetic order": "none"}, "volume_above_measured_percent": -0.1}, {"method": "vdW-DF-cx, among collinear orders", "program": "VASP 6.6.1", "values": {"magnetic order": "none"}, "volume_above_measured_percent": -2.1}, {"method": "vdW-DF2, among collinear orders", "program": "VASP 6.6.1", "qualified_as": {"magnetic order": "undecided"}, "values": {"magnetic order": "ferromagnetic"}, "volume_above_measured_percent": 3.4}, {"method": "vdW-DF3-opt2, among collinear orders", "program": "VASP 6.6.1", "values": {"magnetic order": "none"}, "volume_above_measured_percent": -2.3}], "meta-GGAs": [{"method": "LAK, among collinear orders", "program": "VASP 6.6.1", "values": {"magnetic order": "antiferromagnetic"}, "volume_above_measured_percent": 1.3}, {"method": "MS2, among collinear orders", "program": "VASP 6.6.1", "notes": ["In our tests on magnetic metals, MS2's runs in VASP on one structure settled in states up to 0.17 eV per atom apart."], "values": {"magnetic order": "antiferromagnetic"}, "volume_above_measured_percent": -2.0}, {"method": "revTPSS, among collinear orders", "program": "VASP 6.6.1", "values": {"magnetic order": "none"}, "volume_above_measured_percent": -3.2}, {"method": "r²SCAN+D3, among collinear orders", "program": "our DFT code", "qualified_as": {"magnetic order": "with moments that are too faint to trust"}, "values": {"magnetic order": "ferromagnetic"}, "volume_above_measured_percent": -2.5, "vCPU_hours": 3.9, "longest_run": "Our DFT code, r²SCAN+D3 single point (20 atoms, 160 k-points, spin-polarised, light settings): 1.9 min on 16 vCPUs (Intel Xeon)"}, {"method": "r²SCAN+D4, among collinear orders", "program": "our DFT code", "qualified_as": {"magnetic order": "with moments that are too faint to trust"}, "values": {"magnetic order": "ferromagnetic"}, "volume_above_measured_percent": -2.2, "vCPU_hours": 3.4, "longest_run": "Our DFT code, r²SCAN+D4 single point (20 atoms, 160 k-points, spin-polarised, light settings): 2.0 min on 16 vCPUs (Intel Xeon)"}, {"method": "r²SCAN+rVV10, among collinear orders", "program": "our DFT code", "qualified_as": {"magnetic order": "with moments that are too faint to trust"}, "values": {"magnetic order": "ferromagnetic"}, "volume_above_measured_percent": -1.8, "vCPU_hours": 4.0, "longest_run": "Our DFT code, r²SCAN+rVV10 relaxation (20 atoms, 180 k-points, spin-polarised, 6 steps): 1.9 min on 16 vCPUs (AMD EPYC)"}, {"method": "r²SCAN, among collinear orders", "program": "our DFT code", "qualified_as": {"magnetic order": "its energy against the other sort of order wasn't established"}, "values": {"magnetic order": "ferromagnetic"}, "volume_above_measured_percent": -1.3, "vCPU_hours": 4.3, "longest_run": "Our DFT code, r²SCAN single point (40 atoms, 96 k-points, spin-polarised, light settings): 95 s on 16 vCPUs (AMD EPYC)"}, {"method": "r²SCAN, among collinear orders", "program": "VASP 6.6.1", "values": {"magnetic order": "none"}, "volume_above_measured_percent": -1.3}, {"method": "r²SCAN-L, among collinear orders", "program": "VASP 6.6.1", "values": {"magnetic order": "none"}, "volume_above_measured_percent": -0.9}, {"method": "SCAN, among collinear orders", "program": "VASP 6.6.1", "qualified_as": {"magnetic order": "undecided"}, "values": {"magnetic order": "antiferromagnetic"}, "volume_above_measured_percent": -2.2}], "hybrid functionals": [{"method": "B3LYP, among a few collinear orders from r²SCAN's search", "program": "our DFT code", "qualified_as": {"magnetic order": "its energy against the other sort of order wasn't established"}, "values": {"magnetic order": "ferromagnetic"}, "volume_above_measured_percent": 3.7, "vCPU_hours": 10.0, "longest_run": "Our DFT code, B3LYP relaxation (20 atoms, 54 k-points, spin-polarised, 6 steps): 21 min on 16 vCPUs (Intel Xeon)"}, {"method": "HSE06+D3, among a few collinear orders from r²SCAN's search", "program": "our DFT code", "qualified_as": {"magnetic order": "its energy against the other sort of order wasn't established"}, "values": {"magnetic order": "ferromagnetic"}, "volume_above_measured_percent": -2.0, "vCPU_hours": 9.3, "longest_run": "Our DFT code, HSE06+D3 relaxation (20 atoms, 54 k-points, spin-polarised, 6 steps): 19 min on 16 vCPUs (Intel Xeon)"}, {"method": "HSE06, among a few collinear orders from r²SCAN's search", "program": "our DFT code", "qualified_as": {"magnetic order": "its energy against the other sort of order wasn't established"}, "values": {"magnetic order": "ferromagnetic"}, "volume_above_measured_percent": 1.2, "vCPU_hours": 9.4, "longest_run": "Our DFT code, HSE06 relaxation (20 atoms, 54 k-points, spin-polarised, 5 steps): 19 min on 16 vCPUs (Intel Xeon)"}, {"method": "HSEsol, among a few collinear orders from r²SCAN's search", "program": "our DFT code", "qualified_as": {"magnetic order": "its energy against the other sort of order wasn't established"}, "values": {"magnetic order": "ferromagnetic"}, "volume_above_measured_percent": -0.4, "vCPU_hours": 11, "longest_run": "Our DFT code, HSEsol relaxation (20 atoms, 54 k-points, spin-polarised, 5 steps): 23 min on 16 vCPUs (AMD EPYC)"}, {"method": "PBE0, among a few collinear orders from r²SCAN's search", "program": "our DFT code", "values": {"magnetic order": "none"}, "volume_above_measured_percent": -4.0, "vCPU_hours": 7.5, "longest_run": "Our DFT code, PBE0 relaxation (20 atoms, 54 k-points, spin-polarised, 7 steps): 6.7 min on 16 vCPUs (AMD EPYC)"}, {"method": "r²SCAN0, among a few collinear orders from r²SCAN's search", "program": "our DFT code", "qualified_as": {"magnetic order": "its energy against the other sort of order wasn't established"}, "values": {"magnetic order": "ferromagnetic"}, "volume_above_measured_percent": 2.0, "vCPU_hours": 10, "longest_run": "Our DFT code, r²SCAN0 relaxation (20 atoms, 54 k-points, spin-polarised, 6 steps): 21 min on 16 vCPUs (AMD EPYC)"}, {"method": "r²SCANh, among a few collinear orders from r²SCAN's search", "program": "our DFT code", "qualified_as": {"magnetic order": "its energy against the other sort of order wasn't established"}, "values": {"magnetic order": "ferromagnetic"}, "volume_above_measured_percent": 1.0, "vCPU_hours": 6.5, "longest_run": "Our DFT code, r²SCANh relaxation (20 atoms, 54 k-points, spin-polarised, 6 steps): 7.8 min on 16 vCPUs (AMD EPYC)"}]}, "without_a_value": [{"methods": ["r²SCAN in ABINIT"], "why": "Our set-up doesn't run it."}, {"methods": ["OFR2 in VASP"], "why": "Our set-up doesn't run it."}]}